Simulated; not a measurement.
{"formula": "VN", "space_group": "Fm-3m", "property": "heat capacity and entropy", "units": {"heat capacity": "J/(K·mol of atoms)", "standard entropy": "J/(K·mol of atoms)"}, "notes": ["A measured heat capacity is at constant pressure, and so tends to lie above one at constant volume. It also includes any share of the spins and of the conduction electrons.", "A measured entropy includes any share of the spins and of the conduction electrons, and what expansion adds, which a value at a fixed volume leaves out.", "The starting structure is a measured one from the Crystallography Open Database, with 2 atoms in the primitive cell.", "Each ground state has the lowest of a few collinear magnetic orders, which needn't be the real crystal's.", "A method without structure_from relaxed the crystal itself. Its time sums all of its runs on this crystal, with any search of magnetic orders. A method with structure_from starts from that ground state, whose runs its time leaves out, and so does one with relaxed_again_from, which then relaxes the crystal by its own method. Runs on elements and free atoms, which many crystals share, are mostly left out too. Machines differ, so like runs' times can differ severalfold. K-points are counted before symmetry."], "measured": [{"quantity": "heat capacity", "value": 19, "conditions": "at 298 K, by low-temperature calorimetry", "source": "quoted by Storms, Los Alamos Scientific Laboratory Report LA-2942, 1964"}, {"quantity": "standard entropy", "value": 18.64, "conditions": "at 298 K, from low-temperature heat capacities", "source": "quoted by Storms, Los Alamos Scientific Laboratory Report LA-2942, 1964"}], "calculated": {"meta-GGAs": [{"method": "r²SCAN, quasi-harmonic to first order, at constant pressure, with the electrons' part, if any, at 300 K", "program": "The DFT code; the learned potential PET-OMat; the learned potential PET-OMAD; the learned potential PET-MAD", "structure_from": "r²SCAN", "calculation": "quasi-harmonic phonons", "magnetic_order_of_its_ground_state": "antiferromagnetic", "values": {"heat capacity": 19.8}, "minus_measured": {"heat capacity": 0.8}, "vCPU_hours": 21, "longest_run": "r²SCAN single point (12 atoms, 280 k-points, spin-polarised): 3.0 min on 16 vCPUs (Intel Xeon)", "notes_on_the_results": {"notes": ["The electrons are smeared by 0.25 eV, which can hide an instability that comes from states near the Fermi level. But in the learned potential PET-OMat, which relaxes the structure in place of DFT, the crystal has an imaginary mode of 207i cm⁻¹ at rest or under a slight strain."]}}]}, "without_a_value": [{"methods": ["quasi-harmonic phonons (functional: PBEsol), on r²SCAN"], "why": "It ran, and gave no value of this that we count."}, {"methods": ["quasi-harmonic phonons in a learned potential (potential: PET-MAD), on r²SCAN"], "why": "Our set-up doesn't run it: PET-MAD learned from calculations without spin."}, {"methods": ["quasi-harmonic phonons in a learned potential (potential: PET-OMAD), on r²SCAN"], "why": "Our set-up doesn't run it: PET-OMAD learned from calculations without spin."}, {"methods": ["quasi-harmonic phonons in a learned potential (potential: PET-OMat), on r²SCAN"], "why": "It ran, and gave no value of this that we count. Its report says: Thermal expansion, quasi-harmonic to first order, in the learned potential PET-OMat, which learned PBE: not settled, since on a structure that the potential relaxed and DFT didn't, the crystal's phonons, averaged over its pulls and pushes, have an imaginary mode of 205i cm⁻¹ at q = (0.98, 0.02, 0.02), which has 90% of its kinetic energy on V. It may be unstable, or turn so under a slight strain, but a potential can also invent such a mode."}]}